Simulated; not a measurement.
{"formula": "Na2SO4", "space_group": "Fddd", "property": "cell", "units": {"volume": "Å³ per atom", "a": "Å", "b": "Å", "c": "Å"}, "notes": ["The measured volume is a single paper's, mostly at room temperature, and other papers' can differ from it by 1 or 2%.", "A calculated cell leaves out zero-point and thermal expansion, unless its method names them.", "The starting structure is a measured one from the Crystallography Open Database, with 14 atoms in the primitive cell.", "A method without structure_from relaxed the crystal itself. Its time sums all of its runs on this crystal, with any search of magnetic orders. A method with structure_from starts from that ground state, whose runs its time leaves out, and so does one with relaxed_again_from, which then relaxes the crystal by its own method. Runs on elements and free atoms, which many crystals share, are mostly left out too. Machines differ, so like runs' times can differ severalfold. K-points are counted before symmetry."], "measured": [{"quantity": "volume", "value": 12.67, "conditions": "at an unlisted temperature", "source": "Hawthorne and Ferguson, The Canadian Mineralogist 13, 181, 1975; COD 9004092"}, {"quantity": "a", "value": 5.868, "conditions": "at an unlisted temperature", "source": "Hawthorne and Ferguson, The Canadian Mineralogist 13, 181, 1975; COD 9004092"}, {"quantity": "b", "value": 9.829, "conditions": "at an unlisted temperature", "source": "Hawthorne and Ferguson, The Canadian Mineralogist 13, 181, 1975; COD 9004092"}, {"quantity": "c", "value": 12.302, "conditions": "at an unlisted temperature", "source": "Hawthorne and Ferguson, The Canadian Mineralogist 13, 181, 1975; COD 9004092"}], "calculated": {"the local density approximation": [{"method": "LDA", "program": "dft", "values": {"volume": 11.82, "a": 5.753, "b": 9.54, "c": 12.058}, "minus_measured": {"volume": -0.85, "a": -0.115, "b": -0.289, "c": -0.244}, "volume_above_measured_percent": -6.7, "vCPU_hours": 0.024, "longest_run": "LDA relaxation (14 atoms, 63 k-points, 6 steps): 8 s on 4 vCPUs (AMD EPYC)"}], "GGAs": [{"method": "BLYP", "program": "dft", "values": {"volume": 13.49, "a": 5.975, "b": 10.085, "c": 12.533}, "minus_measured": {"volume": 0.82, "a": 0.107, "b": 0.256, "c": 0.231}, "volume_above_measured_percent": 6.4, "vCPU_hours": 0.031, "longest_run": "BLYP relaxation (14 atoms, 63 k-points, 9 steps): 14 s on 4 vCPUs (AMD EPYC)"}, {"method": "PBE", "program": "dft", "values": {"volume": 13.23, "a": 5.947, "b": 9.976, "c": 12.485}, "minus_measured": {"volume": 0.56, "a": 0.079, "b": 0.147, "c": 0.183}, "volume_above_measured_percent": 4.4, "vCPU_hours": 0.027, "longest_run": "PBE relaxation (14 atoms, 63 k-points, 6 steps): 8 s on 4 vCPUs (AMD EPYC)"}, {"method": "PBEsol", "program": "dft", "values": {"volume": 12.68, "a": 5.879, "b": 9.804, "c": 12.322}, "minus_measured": {"volume": 0.01, "a": 0.011, "b": -0.025, "c": 0.02}, "volume_above_measured_percent": 0.1, "vCPU_hours": 0.024, "longest_run": "PBEsol relaxation (14 atoms, 63 k-points, 5 steps): 7 s on 4 vCPUs (AMD EPYC)"}, {"method": "revPBE", "program": "dft", "values": {"volume": 13.99, "a": 6.05, "b": 10.195, "c": 12.704}, "minus_measured": {"volume": 1.32, "a": 0.182, "b": 0.366, "c": 0.402}, "volume_above_measured_percent": 10.4, "vCPU_hours": 0.032, "longest_run": "revPBE relaxation (14 atoms, 63 k-points, 9 steps): 13 s on 4 vCPUs (AMD EPYC)"}, {"method": "RPBE", "program": "dft", "values": {"volume": 14.1, "a": 6.059, "b": 10.226, "c": 12.743}, "minus_measured": {"volume": 1.43, "a": 0.191, "b": 0.397, "c": 0.441}, "volume_above_measured_percent": 11.3, "vCPU_hours": 0.032, "longest_run": "RPBE relaxation (14 atoms, 63 k-points, 9 steps): 14 s on 4 vCPUs (AMD EPYC)"}], "GGAs with dispersion forces": [{"method": "PBE+D3", "program": "dft", "values": {"volume": 12.62, "a": 5.867, "b": 9.767, "c": 12.33}, "minus_measured": {"volume": -0.05, "a": -0.001, "b": -0.062, "c": 0.028}, "volume_above_measured_percent": -0.4, "vCPU_hours": 0.024, "longest_run": "PBE+D3 relaxation (14 atoms, 63 k-points, 5 steps): 7 s on 4 vCPUs (AMD EPYC)"}, {"method": "revPBE+D3", "program": "dft", "values": {"volume": 12.71, "a": 5.888, "b": 9.772, "c": 12.376}, "minus_measured": {"volume": 0.04, "a": 0.02, "b": -0.057, "c": 0.074}, "volume_above_measured_percent": 0.3, "vCPU_hours": 0.027, "longest_run": "revPBE+D3 relaxation (14 atoms, 63 k-points, 5 steps): 8 s on 4 vCPUs (AMD EPYC)"}], "meta-GGAs": [{"method": "r²SCAN", "program": "dft", "values": {"volume": 12.48, "a": 5.856, "b": 9.732, "c": 12.267}, "minus_measured": {"volume": -0.19, "a": -0.012, "b": -0.097, "c": -0.035}, "volume_above_measured_percent": -1.5, "vCPU_hours": 0.04, "longest_run": "r²SCAN single point (14 atoms, 63 k-points, spin-polarised): 10 s on 4 vCPUs (AMD EPYC)"}, {"method": "r²SCAN+D3", "program": "dft", "values": {"volume": 12.21, "a": 5.818, "b": 9.634, "c": 12.203}, "minus_measured": {"volume": -0.46, "a": -0.05, "b": -0.195, "c": -0.099}, "volume_above_measured_percent": -3.6, "vCPU_hours": 0.043, "longest_run": "r²SCAN+D3 relaxation (14 atoms, 63 k-points, 5 steps): 12 s on 4 vCPUs (AMD EPYC)"}, {"method": "r²SCAN+D4", "program": "dft", "values": {"volume": 12.32, "a": 5.832, "b": 9.674, "c": 12.228}, "minus_measured": {"volume": -0.35, "a": -0.036, "b": -0.155, "c": -0.074}, "volume_above_measured_percent": -2.8, "vCPU_hours": 0.041, "longest_run": "r²SCAN+D4 single point (14 atoms, 63 k-points, spin-polarised): 10 s on 4 vCPUs (AMD EPYC)"}, {"method": "r²SCAN+rVV10", "program": "dft", "values": {"volume": 12.24, "a": 5.823, "b": 9.641, "c": 12.211}, "minus_measured": {"volume": -0.43, "a": -0.045, "b": -0.188, "c": -0.091}, "volume_above_measured_percent": -3.4, "vCPU_hours": 0.14, "longest_run": "r²SCAN+rVV10 relaxation (14 atoms, 63 k-points, 5 steps): 17 s on 16 vCPUs (Intel Xeon)"}], "hybrid functionals": [{"method": "B3LYP", "program": "dft", "values": {"volume": 12.93, "a": 5.9, "b": 9.933, "c": 12.359}, "minus_measured": {"volume": 0.26, "a": 0.032, "b": 0.104, "c": 0.057}, "volume_above_measured_percent": 2.1, "vCPU_hours": 0.85, "longest_run": "B3LYP relaxation (14 atoms, 3×3×3 k-mesh, 5 steps): 2.8 min on 16 vCPUs (AMD EPYC)"}, {"method": "HSE06", "program": "dft", "values": {"volume": 12.78, "a": 5.887, "b": 9.862, "c": 12.323}, "minus_measured": {"volume": 0.11, "a": 0.019, "b": 0.033, "c": 0.021}, "volume_above_measured_percent": 0.8, "vCPU_hours": 0.65, "longest_run": "HSE06 relaxation (14 atoms, 3×3×3 k-mesh, 4 steps): 1.9 min on 16 vCPUs (Intel Xeon)"}, {"method": "HSE06+D3", "program": "dft", "values": {"volume": 12.12, "a": 5.793, "b": 9.628, "c": 12.17}, "minus_measured": {"volume": -0.55, "a": -0.075, "b": -0.201, "c": -0.132}, "volume_above_measured_percent": -4.3, "vCPU_hours": 0.41, "longest_run": "HSE06+D3 relaxation (14 atoms, 3×3×3 k-mesh, 4 steps): 43 s on 16 vCPUs (Intel Xeon)"}, {"method": "HSEsol", "program": "dft", "values": {"volume": 12.38, "a": 5.835, "b": 9.733, "c": 12.211}, "minus_measured": {"volume": -0.29, "a": -0.033, "b": -0.096, "c": -0.091}, "volume_above_measured_percent": -2.3, "vCPU_hours": 0.64, "longest_run": "HSEsol relaxation (14 atoms, 3×3×3 k-mesh, 5 steps): 1.8 min on 16 vCPUs (Intel Xeon)"}, {"method": "PBE0", "program": "dft", "values": {"volume": 12.76, "a": 5.886, "b": 9.858, "c": 12.318}, "minus_measured": {"volume": 0.09, "a": 0.018, "b": 0.029, "c": 0.016}, "volume_above_measured_percent": 0.7, "vCPU_hours": 0.59, "longest_run": "PBE0 relaxation (14 atoms, 3×3×3 k-mesh, 4 steps): 95 s on 16 vCPUs (Intel Xeon)"}, {"method": "r²SCAN0", "program": "dft", "values": {"volume": 12.28, "a": 5.826, "b": 9.686, "c": 12.186}, "minus_measured": {"volume": -0.39, "a": -0.042, "b": -0.143, "c": -0.116}, "volume_above_measured_percent": -3.1, "vCPU_hours": 0.35, "longest_run": "r²SCAN0 relaxation (14 atoms, 3×3×3 k-mesh, 5 steps): 47 s on 16 vCPUs (AMD EPYC)"}, {"method": "r²SCANh", "program": "dft", "values": {"volume": 12.4, "a": 5.843, "b": 9.713, "c": 12.234}, "minus_measured": {"volume": -0.27, "a": -0.025, "b": -0.116, "c": -0.068}, "volume_above_measured_percent": -2.1, "vCPU_hours": 0.71, "longest_run": "r²SCANh relaxation (14 atoms, 3×3×3 k-mesh, 4 steps): 2.1 min on 16 vCPUs (Intel Xeon)"}]}}